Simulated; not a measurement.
{"formula": "WSi2", "space_group": "I4/mmm", "property": "stiffness", "units": {"elastic constant C₁₁": "GPa", "elastic constant C₁₂": "GPa", "elastic constant C₁₃": "GPa", "elastic constant C₃₃": "GPa", "elastic constant C₄₄": "GPa", "elastic constant C₆₆": "GPa"}, "notes": ["The starting structure is a measured one from the Crystallography Open Database, with 3 atoms in the primitive cell.", "A method without structure_from relaxed the crystal itself. Its time sums all of its runs on this crystal, with any search of magnetic orders. A method with structure_from starts from that ground state, whose runs its time leaves out, and so does one with relaxed_again_from, which then relaxes the crystal by its own method. Runs on elements and free atoms, which many crystals share, are mostly left out too. Machines differ, so like runs' times can differ severalfold. K-points are counted before symmetry."], "notes_on_several_methods": [{"methods": ["B3LYP", "PBE0", "r²SCAN0", "r²SCANh"], "note": "With unscreened exchange a metal's shear constants may be further off."}, {"methods": ["B3LYP", "HSEsol", "PBE0", "r²SCAN0", "r²SCANh"], "note": "Those differ slightly, which adds to the error of any difference between the runs, and can by itself fail a check."}], "caution": "Some of these results are doubtful; see the notes after them.", "measured": [{"quantity": "elastic constant C₁₁", "value": 442.8, "conditions": "on a single crystal", "source": "quoted by Friák et al., Nanomaterials, 2018"}, {"quantity": "elastic constant C₁₂", "value": 121.7, "conditions": "on a single crystal", "source": "quoted by Friák et al., Nanomaterials, 2018"}, {"quantity": "elastic constant C₁₃", "value": 81, "conditions": "on a single crystal", "source": "quoted by Friák et al., Nanomaterials, 2018"}, {"quantity": "elastic constant C₃₃", "value": 552.3, "conditions": "on a single crystal", "source": "quoted by Friák et al., Nanomaterials, 2018"}, {"quantity": "elastic constant C₄₄", "value": 211.6, "conditions": "on a single crystal", "source": "quoted by Friák et al., Nanomaterials, 2018"}, {"quantity": "elastic constant C₆₆", "value": 217.5, "conditions": "on a single crystal", "source": "quoted by Friák et al., Nanomaterials, 2018"}], "calculated": {"the local density approximation": [{"method": "LDA", "program": "our DFT code", "structure_from": "LDA", "calculation": "small strains", "values": {"elastic constant C₁₁": 456, "elastic constant C₁₂": 130, "elastic constant C₁₃": 104, "elastic constant C₃₃": 577, "elastic constant C₄₄": 215, "elastic constant C₆₆": 217}, "minus_measured": {"elastic constant C₁₁": 13, "elastic constant C₁₂": 8, "elastic constant C₁₃": 23, "elastic constant C₃₃": 25, "elastic constant C₄₄": 3, "elastic constant C₆₆": 0}, "vCPU_hours": 0.33, "longest_run": "Our DFT code, LDA relaxation in a fixed cell for the elastic constants (3 atoms, 23×23×23 k-mesh, 3 steps): 45 s on 16 vCPUs (AMD EPYC)"}], "GGAs": [{"method": "AM05", "program": "VASP 6.6.1", "structure_from": "AM05", "calculation": "small strains", "values": {"elastic constant C₁₁": 451, "elastic constant C₁₂": 134, "elastic constant C₁₃": 104, "elastic constant C₃₃": 578, "elastic constant C₄₄": 218, "elastic constant C₆₆": 220}, "minus_measured": {"elastic constant C₁₁": 8, "elastic constant C₁₂": 12, "elastic constant C₁₃": 23, "elastic constant C₃₃": 26, "elastic constant C₄₄": 6, "elastic constant C₆₆": 2}}, {"method": "BLYP", "program": "our DFT code", "structure_from": "BLYP", "calculation": "small strains", "values": {"elastic constant C₁₁": 369, "elastic constant C₁₂": 86.4, "elastic constant C₁₃": 75.8, "elastic constant C₃₃": 446, "elastic constant C₄₄": 166, "elastic constant C₆₆": 163}, "minus_measured": {"elastic constant C₁₁": -74, "elastic constant C₁₂": -35.3, "elastic constant C₁₃": -5.2, "elastic constant C₃₃": -106, "elastic constant C₄₄": -46, "elastic constant C₆₆": -54}, "vCPU_hours": 0.25, "longest_run": "Our DFT code, BLYP relaxation in a fixed cell for the elastic constants (3 atoms, 22×22×22 k-mesh, 3 steps): 20 s on 16 vCPUs (Intel Xeon)"}, {"method": "PBE", "program": "our DFT code", "structure_from": "PBE", "calculation": "small strains", "values": {"elastic constant C₁₁": 420, "elastic constant C₁₂": 116, "elastic constant C₁₃": 93.4, "elastic constant C₃₃": 532, "elastic constant C₄₄": 199, "elastic constant C₆₆": 200}, "minus_measured": {"elastic constant C₁₁": -23, "elastic constant C₁₂": -6, "elastic constant C₁₃": 12.4, "elastic constant C₃₃": -20, "elastic constant C₄₄": -13, "elastic constant C₆₆": -18}, "vCPU_hours": 0.2, "longest_run": "Our DFT code, PBE relaxation in a fixed cell for the elastic constants (3 atoms, 23×23×23 k-mesh, 3 steps): 13 s on 16 vCPUs (Intel Xeon)"}, {"method": "PBEsol", "program": "our DFT code", "structure_from": "PBEsol", "calculation": "small strains", "values": {"elastic constant C₁₁": 443, "elastic constant C₁₂": 128, "elastic constant C₁₃": 101, "elastic constant C₃₃": 564, "elastic constant C₄₄": 211, "elastic constant C₆₆": 213}, "minus_measured": {"elastic constant C₁₁": 0, "elastic constant C₁₂": 6, "elastic constant C₁₃": 20, "elastic constant C₃₃": 12, "elastic constant C₄₄": -1, "elastic constant C₆₆": -4}, "vCPU_hours": 0.31, "longest_run": "Our DFT code, PBEsol relaxation in a fixed cell for the elastic constants (3 atoms, 23×23×23 k-mesh, 3 steps): 25 s on 16 vCPUs (Intel Xeon)"}, {"method": "revPBE", "program": "our DFT code", "structure_from": "revPBE", "calculation": "small strains", "values": {"elastic constant C₁₁": 412, "elastic constant C₁₂": 114, "elastic constant C₁₃": 91.0, "elastic constant C₃₃": 522, "elastic constant C₄₄": 196, "elastic constant C₆₆": 196}, "minus_measured": {"elastic constant C₁₁": -31, "elastic constant C₁₂": -8, "elastic constant C₁₃": 10.0, "elastic constant C₃₃": -30, "elastic constant C₄₄": -16, "elastic constant C₆₆": -22}, "vCPU_hours": 0.23, "longest_run": "Our DFT code, revPBE relaxation in a fixed cell for the elastic constants (3 atoms, 23×23×23 k-mesh, 3 steps): 20 s on 16 vCPUs (AMD EPYC)"}, {"method": "RPBE", "program": "our DFT code", "structure_from": "RPBE", "calculation": "small strains", "values": {"elastic constant C₁₁": 409, "elastic constant C₁₂": 112, "elastic constant C₁₃": 90.1, "elastic constant C₃₃": 518, "elastic constant C₄₄": 195, "elastic constant C₆₆": 194}, "minus_measured": {"elastic constant C₁₁": -34, "elastic constant C₁₂": -10, "elastic constant C₁₃": 9.1, "elastic constant C₃₃": -34, "elastic constant C₄₄": -17, "elastic constant C₆₆": -24}, "vCPU_hours": 0.25, "longest_run": "Our DFT code, RPBE relaxation in a fixed cell for the elastic constants (3 atoms, 23×23×23 k-mesh, 3 steps): 21 s on 16 vCPUs (Intel Xeon)"}], "GGAs with dispersion forces": [{"method": "BEEF-vdW", "program": "VASP 6.6.1", "structure_from": "BEEF-vdW", "calculation": "small strains", "values": {"elastic constant C₁₁": 425, "elastic constant C₁₂": 119, "elastic constant C₁₃": 93.3, "elastic constant C₃₃": 541, "elastic constant C₄₄": 204, "elastic constant C₆₆": 206}, "minus_measured": {"elastic constant C₁₁": -18, "elastic constant C₁₂": -3, "elastic constant C₁₃": 12.3, "elastic constant C₃₃": -11, "elastic constant C₄₄": -8, "elastic constant C₆₆": -12}}, {"method": "optB86b-vdW", "program": "VASP 6.6.1", "structure_from": "optB86b-vdW", "calculation": "small strains", "values": {"elastic constant C₁₁": 425, "elastic constant C₁₂": 118, "elastic constant C₁₃": 93.9, "elastic constant C₃₃": 534, "elastic constant C₄₄": 200, "elastic constant C₆₆": 203}, "minus_measured": {"elastic constant C₁₁": -18, "elastic constant C₁₂": -4, "elastic constant C₁₃": 12.9, "elastic constant C₃₃": -18, "elastic constant C₄₄": -12, "elastic constant C₆₆": -14}}, {"method": "optB88-vdW", "program": "VASP 6.6.1", "structure_from": "optB88-vdW", "calculation": "small strains", "values": {"elastic constant C₁₁": 406, "elastic constant C₁₂": 107, "elastic constant C₁₃": 87.4, "elastic constant C₃₃": 502, "elastic constant C₄₄": 187, "elastic constant C₆₆": 189}, "minus_measured": {"elastic constant C₁₁": -37, "elastic constant C₁₂": -15, "elastic constant C₁₃": 6.4, "elastic constant C₃₃": -50, "elastic constant C₄₄": -25, "elastic constant C₆₆": -28}}, {"method": "PBE+D3", "program": "our DFT code", "structure_from": "PBE+D3", "calculation": "small strains", "values": {"elastic constant C₁₁": 448, "elastic constant C₁₂": 128, "elastic constant C₁₃": 100, "elastic constant C₃₃": 578, "elastic constant C₄₄": 217, "elastic constant C₆₆": 222}, "minus_measured": {"elastic constant C₁₁": 5, "elastic constant C₁₂": 6, "elastic constant C₁₃": 19, "elastic constant C₃₃": 26, "elastic constant C₄₄": 5, "elastic constant C₆₆": 4}, "vCPU_hours": 0.27, "longest_run": "Our DFT code, PBE+D3 relaxation in a fixed cell for the elastic constants (3 atoms, 23×23×23 k-mesh, 3 steps): 25 s on 16 vCPUs (Intel Xeon)"}, {"method": "rev-vdW-DF2", "program": "VASP 6.6.1", "structure_from": "rev-vdW-DF2", "calculation": "small strains", "values": {"elastic constant C₁₁": 423, "elastic constant C₁₂": 117, "elastic constant C₁₃": 92.8, "elastic constant C₃₃": 531, "elastic constant C₄₄": 199, "elastic constant C₆₆": 202}, "minus_measured": {"elastic constant C₁₁": -20, "elastic constant C₁₂": -5, "elastic constant C₁₃": 11.8, "elastic constant C₃₃": -21, "elastic constant C₄₄": -13, "elastic constant C₆₆": -16}}, {"method": "revPBE+D3", "program": "our DFT code", "structure_from": "revPBE+D3", "calculation": "small strains", "values": {"elastic constant C₁₁": 466, "elastic constant C₁₂": 135, "elastic constant C₁₃": 104, "elastic constant C₃₃": 608, "elastic constant C₄₄": 230, "elastic constant C₆₆": 238}, "minus_measured": {"elastic constant C₁₁": 23, "elastic constant C₁₂": 13, "elastic constant C₁₃": 23, "elastic constant C₃₃": 56, "elastic constant C₄₄": 18, "elastic constant C₆₆": 20}, "vCPU_hours": 0.25, "longest_run": "Our DFT code, revPBE+D3 relaxation in a fixed cell for the elastic constants (3 atoms, 23×23×23 k-mesh, 3 steps): 22 s on 16 vCPUs (AMD EPYC)"}, {"method": "rVV10", "program": "VASP 6.6.1", "structure_from": "rVV10", "calculation": "small strains", "values": {"elastic constant C₁₁": 406, "elastic constant C₁₂": 110, "elastic constant C₁₃": 87.7, "elastic constant C₃₃": 516, "elastic constant C₄₄": 194, "elastic constant C₆₆": 199}, "minus_measured": {"elastic constant C₁₁": -37, "elastic constant C₁₂": -12, "elastic constant C₁₃": 6.7, "elastic constant C₃₃": -36, "elastic constant C₄₄": -18, "elastic constant C₆₆": -18}}, {"method": "vdW-DF-cx", "program": "VASP 6.6.1", "structure_from": "vdW-DF-cx", "calculation": "small strains", "values": {"elastic constant C₁₁": 434, "elastic constant C₁₂": 124, "elastic constant C₁₃": 97.3, "elastic constant C₃₃": 549, "elastic constant C₄₄": 206, "elastic constant C₆₆": 210}, "minus_measured": {"elastic constant C₁₁": -9, "elastic constant C₁₂": 2, "elastic constant C₁₃": 16.3, "elastic constant C₃₃": -3, "elastic constant C₄₄": -6, "elastic constant C₆₆": -8}}, {"method": "vdW-DF2", "program": "VASP 6.6.1", "structure_from": "vdW-DF2", "calculation": "small strains", "values": {"elastic constant C₁₁": 357, "elastic constant C₁₂": 81.8, "elastic constant C₁₃": 68.5, "elastic constant C₃₃": 438, "elastic constant C₄₄": 165, "elastic constant C₆₆": 168}, "minus_measured": {"elastic constant C₁₁": -86, "elastic constant C₁₂": -39.9, "elastic constant C₁₃": -12.5, "elastic constant C₃₃": -114, "elastic constant C₄₄": -47, "elastic constant C₆₆": -50}}, {"method": "vdW-DF3-opt2", "program": "VASP 6.6.1", "structure_from": "vdW-DF3-opt2", "calculation": "small strains", "values": {"elastic constant C₁₁": 425, "elastic constant C₁₂": 118, "elastic constant C₁₃": 93.6, "elastic constant C₃₃": 534, "elastic constant C₄₄": 200, "elastic constant C₆₆": 204}, "minus_measured": {"elastic constant C₁₁": -18, "elastic constant C₁₂": -4, "elastic constant C₁₃": 12.6, "elastic constant C₃₃": -18, "elastic constant C₄₄": -12, "elastic constant C₆₆": -14}}], "meta-GGAs": [{"method": "LAK", "program": "VASP 6.6.1", "structure_from": "LAK", "calculation": "small strains", "values": {"elastic constant C₁₁": 450, "elastic constant C₁₂": 117, "elastic constant C₁₃": 94.7, "elastic constant C₃₃": 586, "elastic constant C₄₄": 215, "elastic constant C₆₆": 211}, "minus_measured": {"elastic constant C₁₁": 7, "elastic constant C₁₂": -5, "elastic constant C₁₃": 13.7, "elastic constant C₃₃": 34, "elastic constant C₄₄": 3, "elastic constant C₆₆": -6}}, {"method": "MS2", "program": "VASP 6.6.1", "structure_from": "MS2", "calculation": "small strains", "values": {"elastic constant C₁₁": 446, "elastic constant C₁₂": 128, "elastic constant C₁₃": 98.8, "elastic constant C₃₃": 575, "elastic constant C₄₄": 211, "elastic constant C₆₆": 214}, "minus_measured": {"elastic constant C₁₁": 3, "elastic constant C₁₂": 6, "elastic constant C₁₃": 17.8, "elastic constant C₃₃": 23, "elastic constant C₄₄": -1, "elastic constant C₆₆": -4}}, {"method": "OFR2", "program": "VASP 6.6.1", "structure_from": "OFR2", "calculation": "small strains", "values": {"elastic constant C₁₁": 442, "elastic constant C₁₂": 123, "elastic constant C₁₃": 101, "elastic constant C₃₃": 567, "elastic constant C₄₄": 211, "elastic constant C₆₆": 213}, "minus_measured": {"elastic constant C₁₁": -1, "elastic constant C₁₂": 1, "elastic constant C₁₃": 20, "elastic constant C₃₃": 15, "elastic constant C₄₄": -1, "elastic constant C₆₆": -4}}, {"method": "revTPSS", "program": "VASP 6.6.1", "structure_from": "revTPSS", "calculation": "small strains", "values": {"elastic constant C₁₁": 453, "elastic constant C₁₂": 135, "elastic constant C₁₃": 104, "elastic constant C₃₃": 581, "elastic constant C₄₄": 219, "elastic constant C₆₆": 223}, "minus_measured": {"elastic constant C₁₁": 10, "elastic constant C₁₂": 13, "elastic constant C₁₃": 23, "elastic constant C₃₃": 29, "elastic constant C₄₄": 7, "elastic constant C₆₆": 6}}, {"method": "r²SCAN", "program": "our DFT code", "structure_from": "r²SCAN", "calculation": "small strains", "values": {"elastic constant C₁₁": 452, "elastic constant C₁₂": 120, "elastic constant C₁₃": 98.8, "elastic constant C₃₃": 586, "elastic constant C₄₄": 220, "elastic constant C₆₆": 217}, "minus_measured": {"elastic constant C₁₁": 9, "elastic constant C₁₂": -2, "elastic constant C₁₃": 17.8, "elastic constant C₃₃": 34, "elastic constant C₄₄": 8, "elastic constant C₆₆": 0}, "vCPU_hours": 0.52, "longest_run": "Our DFT code, r²SCAN relaxation in a fixed cell for the elastic constants (3 atoms, 23×23×23 k-mesh, 3 steps): 42 s on 16 vCPUs (Intel Xeon)"}, {"method": "r²SCAN", "program": "VASP 6.6.1", "structure_from": "r²SCAN", "calculation": "small strains", "values": {"elastic constant C₁₁": 453, "elastic constant C₁₂": 120, "elastic constant C₁₃": 99.3, "elastic constant C₃₃": 587, "elastic constant C₄₄": 221, "elastic constant C₆₆": 217}, "minus_measured": {"elastic constant C₁₁": 10, "elastic constant C₁₂": -2, "elastic constant C₁₃": 18.3, "elastic constant C₃₃": 35, "elastic constant C₄₄": 9, "elastic constant C₆₆": 0}}, {"method": "r²SCAN+D3", "program": "our DFT code", "structure_from": "r²SCAN+D3", "calculation": "small strains", "values": {"elastic constant C₁₁": 465, "elastic constant C₁₂": 125, "elastic constant C₁₃": 102, "elastic constant C₃₃": 608, "elastic constant C₄₄": 229, "elastic constant C₆₆": 228}, "minus_measured": {"elastic constant C₁₁": 22, "elastic constant C₁₂": 3, "elastic constant C₁₃": 21, "elastic constant C₃₃": 56, "elastic constant C₄₄": 17, "elastic constant C₆₆": 10}, "vCPU_hours": 0.5, "longest_run": "Our DFT code, r²SCAN+D3 relaxation in a fixed cell for the elastic constants (3 atoms, 23×23×23 k-mesh, 3 steps): 49 s on 16 vCPUs (Intel Xeon)"}, {"method": "r²SCAN+D4", "program": "our DFT code", "structure_from": "r²SCAN+D4", "calculation": "small strains", "values": {"elastic constant C₁₁": 460, "elastic constant C₁₂": 124, "elastic constant C₁₃": 102, "elastic constant C₃₃": 599, "elastic constant C₄₄": 225, "elastic constant C₆₆": 223}, "minus_measured": {"elastic constant C₁₁": 17, "elastic constant C₁₂": 2, "elastic constant C₁₃": 21, "elastic constant C₃₃": 47, "elastic constant C₄₄": 13, "elastic constant C₆₆": 6}, "vCPU_hours": 0.58, "longest_run": "Our DFT code, r²SCAN+D4 relaxation in a fixed cell for the elastic constants (3 atoms, 23×23×23 k-mesh, 3 steps): 47 s on 16 vCPUs (Intel Xeon)"}, {"method": "r²SCAN+rVV10", "program": "our DFT code", "structure_from": "r²SCAN+rVV10", "calculation": "small strains", "values": {"elastic constant C₁₁": 457, "elastic constant C₁₂": 123, "elastic constant C₁₃": 100, "elastic constant C₃₃": 594, "elastic constant C₄₄": 224, "elastic constant C₆₆": 222}, "minus_measured": {"elastic constant C₁₁": 14, "elastic constant C₁₂": 1, "elastic constant C₁₃": 19, "elastic constant C₃₃": 42, "elastic constant C₄₄": 12, "elastic constant C₆₆": 4}, "vCPU_hours": 0.4, "longest_run": "Our DFT code, r²SCAN+rVV10 relaxation in a fixed cell for the elastic constants (3 atoms, 23×23×23 k-mesh, 3 steps): 30 s on 16 vCPUs (AMD EPYC)"}, {"method": "SCAN", "program": "VASP 6.6.1", "structure_from": "SCAN", "calculation": "small strains", "values": {"elastic constant C₁₁": 454, "elastic constant C₁₂": 118, "elastic constant C₁₃": 99.6, "elastic constant C₃₃": 578, "elastic constant C₄₄": 204, "elastic constant C₆₆": 202}, "minus_measured": {"elastic constant C₁₁": 11, "elastic constant C₁₂": -4, "elastic constant C₁₃": 18.6, "elastic constant C₃₃": 26, "elastic constant C₄₄": -8, "elastic constant C₆₆": -16}}], "hybrid functionals": [{"method": "B3LYP", "program": "our DFT code", "structure_from": "B3LYP", "calculation": "small strains in a hybrid", "notes": ["Our DFT code strained the relaxed crystal in B3LYP. Its stresses are corrected for a coarse k-mesh by runs of r²SCAN."], "caution": "Some of these results are doubtful; see the notes after them.", "values": {"elastic constant C₁₁": 427, "elastic constant C₁₂": 97.6, "elastic constant C₁₃": 84.5, "elastic constant C₃₃": 526, "elastic constant C₄₄": 197, "elastic constant C₆₆": 188}, "minus_measured": {"elastic constant C₁₁": -16, "elastic constant C₁₂": -24.1, "elastic constant C₁₃": 3.5, "elastic constant C₃₃": -26, "elastic constant C₄₄": -15, "elastic constant C₆₆": -30}, "vCPU_hours": 16, "longest_run": "Our DFT code, B3LYP relaxation in a fixed cell for the elastic constants (3 atoms, 512 k-points, 4 steps): 26 min on 16 vCPUs (AMD EPYC)", "notes_on_the_results": {"notes": ["With 864 k-points on the coarse mesh in place of 512, the bulk and shear moduli are 212 and 191 GPa, and single strains' stiffnesses move by up to 2%."]}}, {"method": "HSE06", "program": "our DFT code", "structure_from": "HSE06", "calculation": "small strains in HSE06", "notes": ["Our DFT code strained the relaxed crystal in HSE06. Its stresses are corrected for a coarse k-mesh by runs of r²SCAN."], "caution": "Some of these results are doubtful; see the notes after them.", "values": {"elastic constant C₁₁": 472, "elastic constant C₁₂": 125, "elastic constant C₁₃": 99.6, "elastic constant C₃₃": 599, "elastic constant C₄₄": 228, "elastic constant C₆₆": 223}, "minus_measured": {"elastic constant C₁₁": 29, "elastic constant C₁₂": 3, "elastic constant C₁₃": 18.6, "elastic constant C₃₃": 47, "elastic constant C₄₄": 16, "elastic constant C₆₆": 6}, "vCPU_hours": 6.6, "longest_run": "Our DFT code, HSE06 relaxation in a fixed cell for the elastic constants (3 atoms, 512 k-points, 2 steps): 15 min on 16 vCPUs (AMD EPYC)", "notes_on_the_results": {"notes": ["With 864 k-points on the coarse mesh in place of 512, the bulk and shear moduli are 243 and 216 GPa, and single strains' stiffnesses move by up to 1%."]}}, {"method": "HSE06+D3", "program": "our DFT code", "structure_from": "HSE06+D3", "calculation": "small strains in HSE06", "notes": ["Our DFT code strained the relaxed crystal in HSE06+D3. Its stresses are corrected for a coarse k-mesh by runs of r²SCAN+rVV10."], "caution": "Some of these results are doubtful; see the notes after them.", "values": {"elastic constant C₁₁": 509, "elastic constant C₁₂": 140, "elastic constant C₁₃": 108, "elastic constant C₃₃": 658, "elastic constant C₄₄": 252, "elastic constant C₆₆": 252}, "minus_measured": {"elastic constant C₁₁": 66, "elastic constant C₁₂": 18, "elastic constant C₁₃": 27, "elastic constant C₃₃": 106, "elastic constant C₄₄": 40, "elastic constant C₆₆": 34}, "vCPU_hours": 2.5, "longest_run": "Our DFT code, HSE06+D3 relaxation in a fixed cell for the elastic constants (3 atoms, 576 k-points, 4 steps): 1.7 min on 16 vCPUs (AMD EPYC)", "notes_on_the_results": {"notes": ["With 864 k-points on the coarse mesh in place of 576, the bulk and shear moduli are 265 and 237 GPa, and single strains' stiffnesses move by up to 1%."]}}, {"method": "HSEsol", "program": "our DFT code", "structure_from": "HSEsol", "calculation": "small strains in a hybrid", "notes": ["Our DFT code strained the relaxed crystal in HSEsol. Its stresses are corrected for a coarse k-mesh by runs of r²SCAN."], "caution": "Some of these results are doubtful; see the notes after them.", "values": {"elastic constant C₁₁": 487, "elastic constant C₁₂": 131, "elastic constant C₁₃": 104, "elastic constant C₃₃": 618, "elastic constant C₄₄": 236, "elastic constant C₆₆": 231}, "minus_measured": {"elastic constant C₁₁": 44, "elastic constant C₁₂": 9, "elastic constant C₁₃": 23, "elastic constant C₃₃": 66, "elastic constant C₄₄": 24, "elastic constant C₆₆": 14}, "vCPU_hours": 3.8, "longest_run": "Our DFT code, HSEsol relaxation in a fixed cell for the elastic constants (3 atoms, 576 k-points, 4 steps): 2.0 min on 16 vCPUs (Intel Xeon)", "notes_on_the_results": {"notes": ["With 864 k-points on the coarse mesh in place of 576, the bulk and shear moduli are 252 and 223 GPa, and single strains' stiffnesses move by up to 1%."]}}, {"method": "PBE0", "program": "our DFT code", "structure_from": "PBE0", "calculation": "small strains in a hybrid", "notes": ["Our DFT code strained the relaxed crystal in PBE0. Its stresses are corrected for a coarse k-mesh by runs of r²SCAN."], "caution": "Some of these results are doubtful; see the notes after them.", "values": {"elastic constant C₁₁": 478, "elastic constant C₁₂": 125, "elastic constant C₁₃": 99.9, "elastic constant C₃₃": 608, "elastic constant C₄₄": 232, "elastic constant C₆₆": 225}, "minus_measured": {"elastic constant C₁₁": 35, "elastic constant C₁₂": 3, "elastic constant C₁₃": 18.9, "elastic constant C₃₃": 56, "elastic constant C₄₄": 20, "elastic constant C₆₆": 8}, "vCPU_hours": 11, "longest_run": "Our DFT code, PBE0 relaxation in a fixed cell for the elastic constants (3 atoms, 512 k-points, 4 steps): 30 min on 16 vCPUs (Intel Xeon)", "notes_on_the_results": {"notes": ["With 864 k-points on the coarse mesh in place of 512, the bulk and shear moduli are 245 and 218 GPa, and single strains' stiffnesses move by up to 3%."]}}, {"method": "r²SCAN0", "program": "our DFT code", "structure_from": "r²SCAN0", "calculation": "small strains in a hybrid", "notes": ["Our DFT code strained the relaxed crystal in r²SCAN0. Its stresses are corrected for a coarse k-mesh by runs of r²SCAN."], "caution": "Some of these results are doubtful; see the notes after them.", "values": {"elastic constant C₁₁": 498, "elastic constant C₁₂": 126, "elastic constant C₁₃": 103, "elastic constant C₃₃": 636, "elastic constant C₄₄": 244, "elastic constant C₆₆": 236}, "minus_measured": {"elastic constant C₁₁": 55, "elastic constant C₁₂": 4, "elastic constant C₁₃": 22, "elastic constant C₃₃": 84, "elastic constant C₄₄": 32, "elastic constant C₆₆": 18}, "vCPU_hours": 4.4, "longest_run": "Our DFT code, r²SCAN0 relaxation in a fixed cell for the elastic constants (3 atoms, 576 k-points, 4 steps): 4.0 min on 16 vCPUs (Intel Xeon)", "notes_on_the_results": {"notes": ["With 864 k-points on the coarse mesh in place of 576, the bulk and shear moduli are 254 and 229 GPa, and single strains' stiffnesses move by up to 3%."]}}, {"method": "r²SCANh", "program": "our DFT code", "structure_from": "r²SCANh", "calculation": "small strains in a hybrid", "notes": ["Our DFT code strained the relaxed crystal in r²SCANh. Its stresses are corrected for a coarse k-mesh by runs of r²SCAN."], "caution": "Some of these results are doubtful; see the notes after them.", "values": {"elastic constant C₁₁": 472, "elastic constant C₁₂": 121, "elastic constant C₁₃": 100, "elastic constant C₃₃": 609, "elastic constant C₄₄": 231, "elastic constant C₆₆": 224}, "minus_measured": {"elastic constant C₁₁": 29, "elastic constant C₁₂": -1, "elastic constant C₁₃": 19, "elastic constant C₃₃": 57, "elastic constant C₄₄": 19, "elastic constant C₆₆": 6}, "vCPU_hours": 3.3, "longest_run": "Our DFT code, r²SCANh relaxation in a fixed cell for the elastic constants (3 atoms, 576 k-points, 2 steps): 2.0 min on 16 vCPUs (AMD EPYC)", "notes_on_the_results": {"notes": ["With 864 k-points on the coarse mesh in place of 576, the bulk and shear moduli are 243 and 218 GPa, and single strains' stiffnesses move by up to 1%."]}}]}, "without_a_value": [{"methods": ["small strains, on PBE+U in our DFT code"], "why": "Our set-up doesn't run it: It has no ground state to start from. PBE+U's Hubbard U and elements' energies were fitted to oxides, and don't hold in an alloy."}], "notes_on_the_results": {"notes_on_several_methods": [{"methods": ["B3LYP", "HSE06", "HSE06+D3", "HSEsol", "PBE0", "r²SCAN0", "r²SCANh"], "note": "r²SCAN has next to no gap there, so that correction is rough."}]}}